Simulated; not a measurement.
{"formula": "Tl6SI4", "space_group": "P4/mnc", "property": "formation and cohesive energy", "units": {"formation energy": "eV per atom", "cohesive energy": "eV per atom"}, "notes": ["A measured enthalpy of formation is usually for about 298 K, and from the elements in their standard states. It includes zero-point motion and the heat that the compound and its elements take up from 0 K, which a calculated formation energy leaves out.", "The measured volume is a single paper's, mostly at room temperature, and other papers' can differ from it by 1 or 2%.", "The starting structure is a measured one from the Crystallography Open Database, with 22 atoms in the primitive cell.", "A method without structure_from relaxed the crystal itself. Its time sums all of its runs on this crystal, with any search of magnetic orders. A method with structure_from starts from that ground state, whose runs its time leaves out, and so does one with relaxed_again_from, which then relaxes the crystal by its own method. Runs on elements and free atoms, which many crystals share, are mostly left out too. Machines differ, so like runs' times can differ severalfold. K-points are counted before symmetry."], "caution": "Some of these results are doubtful; see the notes after them.", "measured": [{"quantity": "enthalpy of formation", "value": -0.561, "conditions": "at 298 K, by electromotive force measurements, taken here to be of the form with space group P4/mnc", "source": "Babanly et al., Russian Journal of Inorganic Chemistry, 2012"}, {"quantity": "cohesive energy", "value": 2.25, "conditions": "as an enthalpy, which we made from the first enthalpy of formation above and the elements' measured enthalpies of atomisation at 298 K", "source": "for the elements, Li, A Compendium of Geochemistry, 2000, Table I-2, mostly from the NBS tables of 1982; Cox et al., CODATA Key Values for Thermodynamics, 1989", "remark": "Vibrations, and the free atoms' spin–orbit coupling, usually put such a value below the cohesive energy that is calculated without them, most of all with light or with heavy elements."}], "calculated": {"the local density approximation": [{"method": "LDA", "program": "our DFT code", "notes": ["Its PAW files were made for PBE, and in tests two programs' LDA formation energies typically differed by 0.01 eV per atom, and by 0.02 in oxides."], "values": {"formation energy": -0.492}, "minus_measured": {"formation energy": 0.069}, "volume_above_measured_percent": -9.6, "vCPU_hours": 0.23, "longest_run": "Our DFT code, LDA single point (22 atoms, 3×3×3 k-mesh, spin-polarised): 19 s on 4 vCPUs (AMD EPYC)"}], "GGAs": [{"method": "BLYP", "program": "our DFT code", "caution": "Some of these results are doubtful; see the notes after them.", "values": {"formation energy": -0.692}, "minus_measured": {"formation energy": -0.131}, "volume_above_measured_percent": 37.6, "vCPU_hours": 0.27, "longest_run": "Our DFT code, BLYP single point (22 atoms, 3×3×3 k-mesh, spin-polarised): 22 s on 4 vCPUs (AMD EPYC)"}, {"method": "PBE", "program": "VASP 6.6.1", "values": {"formation energy": -0.593}, "minus_measured": {"formation energy": -0.032}, "volume_above_measured_percent": 12.7}, {"method": "PBE", "program": "our DFT code", "values": {"formation energy": -0.597}, "minus_measured": {"formation energy": -0.036}, "volume_above_measured_percent": 12.7, "vCPU_hours": 0.22, "longest_run": "Our DFT code, PBE single point (22 atoms, 3×3×3 k-mesh, spin-polarised): 20 s on 4 vCPUs (AMD EPYC)"}, {"method": "PBEsol", "program": "our DFT code", "values": {"formation energy": -0.523}, "minus_measured": {"formation energy": 0.038}, "volume_above_measured_percent": -2.9, "vCPU_hours": 0.22, "longest_run": "Our DFT code, PBEsol single point with band energies (22 atoms, 3×3×3 k-mesh, bands at 52 k-points): 21 s on 16 vCPUs (Intel Xeon)"}, {"method": "PBEsol", "program": "VASP 6.6.1", "values": {"formation energy": -0.52}, "minus_measured": {"formation energy": 0.041}, "volume_above_measured_percent": -2.9}, {"method": "revPBE", "program": "our DFT code", "caution": "Some of these results are doubtful; see the notes after them.", "values": {"formation energy": -0.632}, "minus_measured": {"formation energy": -0.071}, "volume_above_measured_percent": 31.8, "vCPU_hours": 0.36, "longest_run": "Our DFT code, revPBE relaxation (22 atoms, 3×3×3 k-mesh, 9 steps): 40 s on 16 vCPUs (Intel Xeon)"}, {"method": "RPBE", "program": "our DFT code", "caution": "Some of these results are doubtful; see the notes after them.", "values": {"formation energy": -0.654}, "minus_measured": {"formation energy": -0.093}, "volume_above_measured_percent": 35.9, "vCPU_hours": 0.3, "longest_run": "Our DFT code, RPBE relaxation (22 atoms, 3×3×3 k-mesh, 10 steps): 30 s on 16 vCPUs (Intel Xeon)"}], "GGAs with dispersion forces": [{"method": "BEEF-vdW", "program": "VASP 6.6.1", "values": {"formation energy": -0.658}, "minus_measured": {"formation energy": -0.097}, "volume_above_measured_percent": 19.6}, {"method": "optB86b-vdW", "program": "VASP 6.6.1", "values": {"formation energy": -0.576}, "minus_measured": {"formation energy": -0.015}, "volume_above_measured_percent": 0.2}, {"method": "optB88-vdW", "program": "VASP 6.6.1", "values": {"formation energy": -0.613}, "minus_measured": {"formation energy": -0.052}, "volume_above_measured_percent": 3.2}, {"method": "PBE+D3", "program": "our DFT code", "values": {"formation energy": -0.569}, "minus_measured": {"formation energy": -0.008}, "volume_above_measured_percent": 0.5, "vCPU_hours": 0.23, "longest_run": "Our DFT code, PBE+D3 relaxation (22 atoms, 3×3×3 k-mesh, 7 steps): 21 s on 16 vCPUs (Intel Xeon)"}, {"method": "rev-vdW-DF2", "program": "VASP 6.6.1", "values": {"formation energy": -0.582}, "minus_measured": {"formation energy": -0.021}, "volume_above_measured_percent": 1.5}, {"method": "revPBE+D3", "program": "our DFT code", "values": {"formation energy": -0.582}, "minus_measured": {"formation energy": -0.021}, "volume_above_measured_percent": 0.9, "vCPU_hours": 0.25, "longest_run": "Our DFT code, revPBE+D3 single point with band energies (22 atoms, 3×3×3 k-mesh, bands at 52 k-points): 23 s on 16 vCPUs (Intel Xeon)"}, {"method": "rVV10", "program": "VASP 6.6.1", "values": {"formation energy": -0.583}, "minus_measured": {"formation energy": -0.022}, "volume_above_measured_percent": 3.0}, {"method": "vdW-DF-cx", "program": "VASP 6.6.1", "values": {"formation energy": -0.55}, "minus_measured": {"formation energy": 0.011}, "volume_above_measured_percent": -2.7}, {"method": "vdW-DF2", "program": "VASP 6.6.1", "values": {"formation energy": -0.705}, "minus_measured": {"formation energy": -0.144}, "volume_above_measured_percent": 18.5}, {"method": "vdW-DF3-opt2", "program": "VASP 6.6.1", "values": {"formation energy": -0.573}, "minus_measured": {"formation energy": -0.012}, "volume_above_measured_percent": -0.2}], "meta-GGAs": [{"method": "LAK", "program": "VASP 6.6.1", "values": {"formation energy": -0.771}, "minus_measured": {"formation energy": -0.21}, "volume_above_measured_percent": 14.3}, {"method": "MS2", "program": "VASP 6.6.1", "values": {"formation energy": -0.513}, "minus_measured": {"formation energy": 0.048}, "volume_above_measured_percent": 1.7}, {"method": "OFR2", "program": "VASP 6.6.1", "notes": ["In our tests this functional took one or more elements, which it isn't run on, to energies that seem too low by over 0.1 eV per atom. A compound could do the same."], "values": {"formation energy": -0.607}, "minus_measured": {"formation energy": -0.046}, "volume_above_measured_percent": -1.2}, {"method": "revTPSS", "program": "VASP 6.6.1", "notes": ["In our tests this functional took one or more elements, which it isn't run on, to energies that seem too low by over 0.1 eV per atom. A compound could do the same."], "values": {"formation energy": -0.546}, "minus_measured": {"formation energy": 0.015}, "volume_above_measured_percent": 2.8}, {"method": "r²SCAN", "program": "our DFT code", "values": {"formation energy": -0.685, "cohesive energy": 2.55}, "minus_measured": {"formation energy": -0.124, "cohesive energy": 0.3}, "volume_above_measured_percent": 5.7, "vCPU_hours": 0.4, "longest_run": "Our DFT code, r²SCAN single point with band energies (22 atoms, 3×3×3 k-mesh, bands at 52 k-points): 37 s on 16 vCPUs (Intel Xeon)"}, {"method": "r²SCAN", "program": "VASP 6.6.1", "values": {"formation energy": -0.686, "cohesive energy": 2.54}, "minus_measured": {"formation energy": -0.125, "cohesive energy": 0.29}, "volume_above_measured_percent": 5.7}, {"method": "r²SCAN", "program": "ABINIT 10.8.3", "values": {"formation energy": -0.697}, "minus_measured": {"formation energy": -0.136}, "volume_above_measured_percent": 5.7}, {"method": "r²SCAN+D3", "program": "our DFT code", "values": {"formation energy": -0.667}, "minus_measured": {"formation energy": -0.106}, "volume_above_measured_percent": 1.2, "vCPU_hours": 0.26, "longest_run": "Our DFT code, r²SCAN+D3 single point (22 atoms, 3×3×3 k-mesh, spin-polarised): 25 s on 4 vCPUs (AMD EPYC)"}, {"method": "r²SCAN+D4", "program": "our DFT code", "values": {"formation energy": -0.681}, "minus_measured": {"formation energy": -0.12}, "volume_above_measured_percent": 6.6, "vCPU_hours": 0.3, "longest_run": "Our DFT code, r²SCAN+D4 single point with band energies (22 atoms, 3×3×3 k-mesh, bands at 52 k-points): 26 s on 16 vCPUs (Intel Xeon)"}, {"method": "r²SCAN+rVV10", "program": "our DFT code", "values": {"formation energy": -0.652, "cohesive energy": 2.74}, "minus_measured": {"formation energy": -0.091, "cohesive energy": 0.49}, "volume_above_measured_percent": -0.7, "vCPU_hours": 0.41, "longest_run": "Our DFT code, r²SCAN+rVV10 relaxation (22 atoms, 3×3×3 k-mesh, 6 steps): 24 s on 16 vCPUs (Intel Xeon)"}, {"method": "r²SCAN-L", "program": "VASP 6.6.1", "notes": ["In our tests this functional took one or more elements, which it isn't run on, to energies that seem too low by over 0.1 eV per atom. A compound could do the same."], "values": {"formation energy": -0.698}, "minus_measured": {"formation energy": -0.137}, "volume_above_measured_percent": 7.2}, {"method": "SCAN", "program": "VASP 6.6.1", "values": {"formation energy": -0.615}, "minus_measured": {"formation energy": -0.054}, "volume_above_measured_percent": 3.5}, {"method": "r²SCAN+rVV10, corrected for spin–orbit coupling", "program": "our DFT code", "structure_from": "r²SCAN+rVV10", "spin_orbit_shift_from": {"formation energy": "r²SCAN+rVV10+SOC in our DFT code"}, "values": {"formation energy": -0.571}, "minus_measured": {"formation energy": -0.01}, "vCPU_hours": 0.11, "longest_run": "Our DFT code, r²SCAN+rVV10+SOC single point with band energies (22 atoms, 8 k-points, bands at 10 k-points): 25 s on 16 vCPUs (Intel Xeon)"}, {"method": "r²SCAN, corrected for spin–orbit coupling", "program": "our DFT code", "structure_from": "r²SCAN", "spin_orbit_shift_from": {"formation energy": "r²SCAN+SOC in our DFT code"}, "values": {"formation energy": -0.603}, "minus_measured": {"formation energy": -0.042}, "vCPU_hours": 0.11, "longest_run": "Our DFT code, r²SCAN+SOC single point with band energies (22 atoms, 8 k-points, bands at 10 k-points): 25 s on 16 vCPUs (Intel Xeon)"}], "hybrid functionals": [{"method": "B3LYP", "program": "our DFT code", "caution": "Some of these results are doubtful; see the notes after them.", "values": {"formation energy": -0.759}, "minus_measured": {"formation energy": -0.198}, "volume_above_measured_percent": 28.4, "vCPU_hours": 2.0, "longest_run": "Our DFT code, B3LYP relaxation (22 atoms, 8 k-points, 8 steps): 1.7 min on 32 vCPUs (Intel Xeon)"}, {"method": "HSE06", "program": "our DFT code", "values": {"formation energy": -0.651}, "minus_measured": {"formation energy": -0.09}, "volume_above_measured_percent": 10.7, "vCPU_hours": 1.2, "longest_run": "Our DFT code, HSE06 relaxation (22 atoms, 8 k-points, 5 steps): 51 s on 32 vCPUs (AMD EPYC)"}, {"method": "HSE06", "program": "VASP 6.6.1", "values": {"formation energy": -0.658}, "minus_measured": {"formation energy": -0.097}, "volume_above_measured_percent": 10.4}, {"method": "HSE06+D3", "program": "our DFT code", "values": {"formation energy": -0.596}, "minus_measured": {"formation energy": -0.035}, "volume_above_measured_percent": -4.3, "vCPU_hours": 1.6, "longest_run": "Our DFT code, HSE06+D3 relaxation (22 atoms, 8 k-points, 6 steps): 71 s on 32 vCPUs (AMD EPYC)"}, {"method": "HSEsol", "program": "our DFT code", "values": {"formation energy": -0.594}, "minus_measured": {"formation energy": -0.033}, "volume_above_measured_percent": -0.4, "vCPU_hours": 5.8, "longest_run": "Our DFT code, HSEsol relaxation (22 atoms, 8 k-points, 6 steps): 7.6 min on 32 vCPUs (AMD EPYC)"}, {"method": "PBE0", "program": "our DFT code", "values": {"formation energy": -0.671}, "minus_measured": {"formation energy": -0.11}, "volume_above_measured_percent": 10.2, "vCPU_hours": 1.4, "longest_run": "Our DFT code, PBE0 relaxation (22 atoms, 8 k-points, 5 steps): 71 s on 32 vCPUs (AMD EPYC)"}, {"method": "r²SCAN0", "program": "our DFT code", "values": {"formation energy": -0.74}, "minus_measured": {"formation energy": -0.179}, "volume_above_measured_percent": 6.4, "vCPU_hours": 1.0, "longest_run": "Our DFT code, r²SCAN0 relaxation (22 atoms, 8 k-points, 4 steps): 45 s on 32 vCPUs (AMD EPYC)"}, {"method": "r²SCANh", "program": "our DFT code", "values": {"formation energy": -0.709}, "minus_measured": {"formation energy": -0.148}, "volume_above_measured_percent": 6.3, "vCPU_hours": 1.0, "longest_run": "Our DFT code, r²SCANh relaxation (22 atoms, 8 k-points, 4 steps): 43 s on 32 vCPUs (AMD EPYC)"}, {"method": "HSE06, corrected for spin–orbit coupling", "program": "our DFT code", "structure_from": "HSE06", "spin_orbit_shift_from": {"formation energy": "r²SCAN+SOC in our DFT code"}, "values": {"formation energy": -0.568}, "minus_measured": {"formation energy": -0.007}, "vCPU_hours": 0.72, "longest_run": "Our DFT code, HSE06+SOC single point (22 atoms, 4 k-points): 65 s on 32 vCPUs (Intel Xeon)"}]}, "without_a_value": [{"methods": ["AM05 in VASP"], "why": "It ran, and gave no value of this that we count. Its report says: Elemental S couldn't be calculated in AM05, so there is no formation energy."}], "notes_on_the_results": {"notes_on_several_methods": [{"methods": ["BLYP", "revPBE", "RPBE", "B3LYP"], "note": "Its relaxation moved far from the starting structure, so its bonding may differ from the real crystal's."}]}}